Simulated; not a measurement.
{"formula": "ZrNi5", "space_group": "F-43m", "property": "formation and cohesive energy", "units": {"formation energy": "eV per atom", "cohesive energy": "eV per atom"}, "notes": ["A measured enthalpy of formation is usually for about 298 K, and from the elements in their standard states. It includes zero-point motion and the heat that the compound and its elements take up from 0 K, which a calculated formation energy leaves out.", "The starting structure is a calculated one from the Materials Project, with 6 atoms in the primitive cell.", "Each ground state has the lowest of a few collinear magnetic orders, which needn't be the real crystal's.", "A method without structure_from relaxed the crystal itself. Its time sums all of its runs on this crystal, with any search of magnetic orders. A method with structure_from starts from that ground state, whose runs its time leaves out, and so does one with relaxed_again_from, which then relaxes the crystal by its own method. Runs on elements and free atoms, which many crystals share, are mostly left out too. Machines differ, so like runs' times can differ severalfold. K-points are counted before symmetry."], "notes_on_several_methods": [{"methods": ["B3LYP", "HSE06", "HSE06+D3", "HSEsol", "PBE0", "r²SCAN0", "r²SCANh"], "note": "Elemental Ni's magnetic order and energy are in doubt, since its d orbitals have several states. In our tests in HSE06, a ferromagnet of lower symmetry lay 0.05 eV per atom below the cubic one that was compared."}], "measured": [{"quantity": "enthalpy of formation", "value": -0.362, "conditions": "taken here to be of the form with space group F-43m", "source": "quoted by Du et al., Intermetallics, 2014"}, {"quantity": "cohesive energy", "value": 5.11, "conditions": "as an enthalpy, which we made from the first enthalpy of formation above and the elements' measured enthalpies of atomisation at 298 K", "source": "for the elements, McBride et al., NASA Glenn Coefficients for Calculating Thermodynamic Properties of Individual Species, 2002", "remark": "Vibrations, and the free atoms' spin–orbit coupling, usually put such a value below the cohesive energy that is calculated without them, most of all with light or with heavy elements."}], "calculated": {"the local density approximation": [{"method": "LDA", "program": "our DFT code", "notes": ["Its PAW files were made for PBE, and in tests two programs' LDA formation energies typically differed by 0.01 eV per atom, and by 0.02 in oxides."], "values": {"formation energy": -0.355}, "minus_measured": {"formation energy": 0.007}, "magnetic_order": "none", "vCPU_hours": 0.17, "longest_run": "Our DFT code, LDA single point (12 atoms, 256 k-points, spin-polarised, light settings): 20 s on 4 vCPUs (Intel Xeon)"}], "GGAs": [{"method": "BLYP", "program": "our DFT code", "values": {"formation energy": -0.347}, "minus_measured": {"formation energy": 0.015}, "magnetic_order": "ferromagnetic", "vCPU_hours": 0.23, "longest_run": "Our DFT code, BLYP single point (12 atoms, 216 k-points, spin-polarised, light settings): 68 s on 4 vCPUs (Intel Xeon)"}, {"method": "PBE", "program": "our DFT code", "values": {"formation energy": -0.331}, "minus_measured": {"formation energy": 0.031}, "magnetic_order": "ferromagnetic", "vCPU_hours": 0.16, "longest_run": "Our DFT code, PBE single point (12 atoms, 256 k-points, spin-polarised, light settings): 42 s on 4 vCPUs (Intel Xeon)"}, {"method": "PBEsol", "program": "our DFT code", "values": {"formation energy": -0.339}, "minus_measured": {"formation energy": 0.023}, "magnetic_order": "ferromagnetic, undecided", "vCPU_hours": 0.19, "longest_run": "Our DFT code, PBEsol single point (12 atoms, 256 k-points, spin-polarised, light settings): 23 s on 4 vCPUs (Intel Xeon)"}, {"method": "revPBE", "program": "our DFT code", "values": {"formation energy": -0.324}, "minus_measured": {"formation energy": 0.038}, "magnetic_order": "ferromagnetic", "vCPU_hours": 0.21, "longest_run": "Our DFT code, revPBE single point (12 atoms, 216 k-points, spin-polarised, light settings): 58 s on 4 vCPUs (Intel Xeon)"}, {"method": "RPBE", "program": "our DFT code", "values": {"formation energy": -0.321}, "minus_measured": {"formation energy": 0.041}, "magnetic_order": "ferromagnetic", "vCPU_hours": 0.2, "longest_run": "Our DFT code, RPBE single point (12 atoms, 216 k-points, spin-polarised, light settings): 52 s on 4 vCPUs (Intel Xeon)"}], "GGAs with dispersion forces": [{"method": "BEEF-vdW", "program": "VASP 6.6.1", "values": {"formation energy": -0.323}, "minus_measured": {"formation energy": 0.039}, "magnetic_order": "ferromagnetic"}, {"method": "optB86b-vdW", "program": "VASP 6.6.1", "values": {"formation energy": -0.345}, "minus_measured": {"formation energy": 0.017}, "magnetic_order": "none"}, {"method": "optB88-vdW", "program": "VASP 6.6.1", "values": {"formation energy": -0.352}, "minus_measured": {"formation energy": 0.01}, "magnetic_order": "none"}, {"method": "PBE+D3", "program": "our DFT code", "values": {"formation energy": -0.339}, "minus_measured": {"formation energy": 0.023}, "magnetic_order": "ferromagnetic, undecided", "vCPU_hours": 0.16, "longest_run": "Our DFT code, PBE+D3 single point (12 atoms, 216 k-points, spin-polarised, light settings): 42 s on 4 vCPUs (Intel Xeon)"}, {"method": "rev-vdW-DF2", "program": "VASP 6.6.1", "values": {"formation energy": -0.348}, "minus_measured": {"formation energy": 0.014}, "magnetic_order": "none"}, {"method": "revPBE+D3", "program": "our DFT code", "values": {"formation energy": -0.334}, "minus_measured": {"formation energy": 0.028}, "magnetic_order": "ferromagnetic, undecided", "vCPU_hours": 0.18, "longest_run": "Our DFT code, revPBE+D3 single point (12 atoms, 216 k-points, spin-polarised, light settings): 50 s on 4 vCPUs (Intel Xeon)"}, {"method": "rVV10", "program": "VASP 6.6.1", "values": {"formation energy": -0.33}, "minus_measured": {"formation energy": 0.032}, "magnetic_order": "ferromagnetic"}, {"method": "vdW-DF-cx", "program": "VASP 6.6.1", "values": {"formation energy": -0.344}, "minus_measured": {"formation energy": 0.018}, "magnetic_order": "none"}, {"method": "vdW-DF2", "program": "VASP 6.6.1", "values": {"formation energy": -0.347}, "minus_measured": {"formation energy": 0.015}, "magnetic_order": "ferromagnetic, undecided"}, {"method": "vdW-DF3-opt2", "program": "VASP 6.6.1", "values": {"formation energy": -0.35}, "minus_measured": {"formation energy": 0.012}, "magnetic_order": "none"}], "meta-GGAs": [{"method": "LAK", "program": "VASP 6.6.1", "values": {"formation energy": -0.227}, "minus_measured": {"formation energy": 0.135}, "magnetic_order": "ferromagnetic"}, {"method": "MS2", "program": "VASP 6.6.1", "notes": ["In our tests on magnetic metals, MS2's runs in VASP on one structure settled in states up to 0.17 eV per atom apart."], "values": {"formation energy": -0.315}, "minus_measured": {"formation energy": 0.047}, "magnetic_order": "ferromagnetic"}, {"method": "OFR2", "program": "VASP 6.6.1", "notes": ["In our tests this functional took one or more elements, which it isn't run on, to energies that seem too low by over 0.1 eV per atom. A compound could do the same."], "values": {"formation energy": -0.33}, "minus_measured": {"formation energy": 0.032}, "magnetic_order": "ferromagnetic"}, {"method": "revTPSS", "program": "VASP 6.6.1", "notes": ["In our tests this functional took one or more elements, which it isn't run on, to energies that seem too low by over 0.1 eV per atom. A compound could do the same."], "values": {"formation energy": -0.317}, "minus_measured": {"formation energy": 0.045}, "magnetic_order": "ferromagnetic"}, {"method": "r²SCAN", "program": "our DFT code", "notes": ["Its formation energy is from ω-Zr (space group P6/mmm, lower in r²SCAN than its usual form) and ferromagnetic fcc Ni (space group Fm-3m)."], "values": {"formation energy": -0.302, "cohesive energy": 5.13}, "minus_measured": {"formation energy": 0.06, "cohesive energy": 0.02}, "magnetic_order": "ferromagnetic", "vCPU_hours": 1.1, "longest_run": "Our DFT code, r²SCAN single point (6 atoms, 432 k-points, spin-polarised, light settings): 84 s on 4 vCPUs (Intel Xeon)"}, {"method": "r²SCAN", "program": "VASP 6.6.1", "notes": ["Its formation energy is from ω-Zr (space group P6/mmm, lower in r²SCAN than its usual form) and ferromagnetic fcc Ni (space group Fm-3m)."], "values": {"formation energy": -0.302, "cohesive energy": 5.11}, "minus_measured": {"formation energy": 0.06, "cohesive energy": 0.0}, "magnetic_order": "ferromagnetic"}, {"method": "r²SCAN+D3", "program": "our DFT code", "values": {"formation energy": -0.305}, "minus_measured": {"formation energy": 0.057}, "magnetic_order": "ferromagnetic", "vCPU_hours": 2.7, "longest_run": "Our DFT code, r²SCAN+D3 relaxation (12 atoms, 256 k-points, spin-polarised, 5 steps): 7.3 min on 16 vCPUs (Intel Xeon)"}, {"method": "r²SCAN+D4", "program": "our DFT code", "values": {"formation energy": -0.293}, "minus_measured": {"formation energy": 0.069}, "magnetic_order": "ferromagnetic", "vCPU_hours": 0.87, "longest_run": "Our DFT code, r²SCAN+D4 single point (6 atoms, 432 k-points, spin-polarised, light settings): 91 s on 4 vCPUs (Intel Xeon)"}, {"method": "r²SCAN+rVV10", "program": "our DFT code", "values": {"formation energy": -0.301, "cohesive energy": 5.39}, "minus_measured": {"formation energy": 0.061, "cohesive energy": 0.28}, "magnetic_order": "ferromagnetic", "vCPU_hours": 0.85, "longest_run": "Our DFT code, r²SCAN+rVV10 single point (6 atoms, 432 k-points, spin-polarised, light settings): 82 s on 4 vCPUs (Intel Xeon)", "notes_on_the_results": {"notes": ["Its formation energy is from ω-Zr (space group P6/mmm, lower in r²SCAN+rVV10 than its usual form) and ferromagnetic fcc Ni (space group Fm-3m)."]}}], "hybrid functionals": [{"method": "B3LYP", "program": "our DFT code", "values": {"formation energy": -0.356}, "minus_measured": {"formation energy": 0.006}, "magnetic_order": "ferromagnetic", "vCPU_hours": 18, "longest_run": "Our DFT code, B3LYP single point (12 atoms, 108 k-points, spin-polarised): 17 min on 16 vCPUs (AMD EPYC)"}, {"method": "HSE06", "program": "our DFT code", "values": {"formation energy": -0.316}, "minus_measured": {"formation energy": 0.046}, "magnetic_order": "ferromagnetic", "vCPU_hours": 7.8, "longest_run": "Our DFT code, HSE06 single point (12 atoms, 108 k-points, spin-polarised): 15 min on 16 vCPUs (Intel Xeon)", "notes_on_the_results": {"notes": ["Its formation energy is from hcp Zr (space group P6_3/mmc) and fcc Ni (space group Fm-3m, antiferromagnetic in the lowest state that our search found in HSE06, unlike the real metal)."]}}, {"method": "HSE06+D3", "program": "our DFT code", "values": {"formation energy": -0.345}, "minus_measured": {"formation energy": 0.017}, "magnetic_order": "ferromagnetic", "vCPU_hours": 5.3, "longest_run": "Our DFT code, HSE06+D3 single point (12 atoms, 108 k-points, spin-polarised): 6.5 min on 16 vCPUs (AMD EPYC)"}, {"method": "HSEsol", "program": "our DFT code", "values": {"formation energy": -0.334}, "minus_measured": {"formation energy": 0.028}, "magnetic_order": "ferromagnetic", "vCPU_hours": 8.3, "longest_run": "Our DFT code, HSEsol single point (12 atoms, 108 k-points, spin-polarised): 9.3 min on 16 vCPUs (AMD EPYC)"}, {"method": "PBE0", "program": "our DFT code", "values": {"formation energy": -0.324}, "minus_measured": {"formation energy": 0.038}, "magnetic_order": "ferromagnetic", "vCPU_hours": 9.8, "longest_run": "Our DFT code, PBE0 single point (12 atoms, 108 k-points, spin-polarised): 19 min on 16 vCPUs (Intel Xeon)", "notes_on_the_results": {"notes": ["Its formation energy is from hcp Zr (space group P6_3/mmc) and fcc Ni (space group Fm-3m, antiferromagnetic in the lowest state that our search found in PBE0, unlike the real metal)."]}}, {"method": "r²SCAN0", "program": "our DFT code", "values": {"formation energy": -0.292}, "minus_measured": {"formation energy": 0.07}, "magnetic_order": "antiferromagnetic", "vCPU_hours": 22, "longest_run": "Our DFT code, r²SCAN0 relaxation (12 atoms, 108 k-points, spin-polarised, 7 steps): 41 min on 16 vCPUs (Intel Xeon)", "notes_on_the_results": {"notes": ["Its formation energy is from ω-Zr (space group P6/mmm; r²SCAN0 puts this form 18 meV per atom lower than hcp Zr) and fcc Ni (space group Fm-3m, antiferromagnetic in the lowest state that our search found in r²SCAN0, unlike the real metal)."]}}, {"method": "r²SCANh", "program": "our DFT code", "values": {"formation energy": -0.31}, "minus_measured": {"formation energy": 0.052}, "magnetic_order": "ferromagnetic", "vCPU_hours": 11, "longest_run": "Our DFT code, r²SCANh relaxation (12 atoms, 108 k-points, spin-polarised, 5 steps): 17 min on 16 vCPUs (Intel Xeon)"}]}, "without_a_value": [{"methods": ["AM05 in VASP"], "why": "It gave no result. The electrons did not reach self-consistency."}, {"methods": ["PBE+U in our DFT code"], "why": "Our set-up doesn't run it: PBE+U's Hubbard U and elements' energies were fitted to oxides, and don't hold in an alloy."}, {"methods": ["SCAN in VASP"], "why": "Our set-up doesn't run it."}]}